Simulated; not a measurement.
{"formula": "Zn3P2", "space_group": "P4_2/nmc", "property": "cell", "units": {"volume": "Å³ per atom", "a": "Å", "c": "Å"}, "notes": ["The measured volume is a single paper's, mostly at room temperature, and other papers' can differ from it by 1 or 2%.", "A calculated cell leaves out zero-point and thermal expansion, unless its method names them.", "The starting structure is a measured one from the Crystallography Open Database, with 40 atoms in the primitive cell.", "A method without structure_from relaxed the crystal itself. Its time sums all of its runs on this crystal, with any search of magnetic orders. A method with structure_from starts from that ground state, whose runs its time leaves out, and so does one with relaxed_again_from, which then relaxes the crystal by its own method. Runs on elements and free atoms, which many crystals share, are mostly left out too. Machines differ, so like runs' times can differ severalfold. K-points are counted before symmetry."], "measured": [{"quantity": "volume", "value": 18.59, "conditions": "at an unlisted temperature", "source": "Zhurnal Strukturnoi Khimii 45, 889, 2004; COD 1539991"}, {"quantity": "a", "value": 8.078, "conditions": "at an unlisted temperature", "source": "Zhurnal Strukturnoi Khimii 45, 889, 2004; COD 1539991"}, {"quantity": "c", "value": 11.397, "conditions": "at an unlisted temperature", "source": "Zhurnal Strukturnoi Khimii 45, 889, 2004; COD 1539991"}], "calculated": {"learned potentials": [{"method": "MACE-MPA-0 (a learned potential that was trained on PBE), at its own relaxed structure and not DFT's", "program": "UPET 0.3.1; MACE 0.3.16; ASE 3.30", "calculation": "a look by learned potentials", "values": {"volume": 18.96}, "minus_measured": {"volume": 0.37}, "vCPU_hours": 0.49, "longest_run": "The learned potentials MACE-MPA-0, PET-MAD, PET-OMat and PET-OMATPES, relaxation in each (40 atoms): 54 s on 4 vCPUs (Intel Xeon)", "time_is_shared_with": ["PET-MAD", "PET-OMATPES", "PET-OMat"]}, {"method": "PET-MAD (a learned potential that was trained on r²SCAN), at its own relaxed structure and not DFT's", "program": "UPET 0.3.1; MACE 0.3.16; ASE 3.30", "calculation": "a look by learned potentials", "values": {"volume": 18.22}, "minus_measured": {"volume": -0.37}, "vCPU_hours": 0.49, "longest_run": "The learned potentials MACE-MPA-0, PET-MAD, PET-OMat and PET-OMATPES, relaxation in each (40 atoms): 54 s on 4 vCPUs (Intel Xeon)", "time_is_shared_with": ["PET-OMATPES", "PET-OMat", "MACE-MPA-0"]}, {"method": "PET-OMat (a learned potential that was trained on PBE), at its own relaxed structure and not DFT's", "program": "UPET 0.3.1; MACE 0.3.16; ASE 3.30", "calculation": "a look by learned potentials", "values": {"volume": 18.84}, "minus_measured": {"volume": 0.25}, "vCPU_hours": 0.49, "longest_run": "The learned potentials MACE-MPA-0, PET-MAD, PET-OMat and PET-OMATPES, relaxation in each (40 atoms): 54 s on 4 vCPUs (Intel Xeon)", "time_is_shared_with": ["PET-MAD", "PET-OMATPES", "MACE-MPA-0"]}, {"method": "PET-OMATPES (a learned potential that was trained on r²SCAN), at its own relaxed structure and not DFT's", "program": "UPET 0.3.1; MACE 0.3.16; ASE 3.30", "calculation": "a look by learned potentials", "values": {"volume": 18.28}, "minus_measured": {"volume": -0.31}, "vCPU_hours": 0.49, "longest_run": "The learned potentials MACE-MPA-0, PET-MAD, PET-OMat and PET-OMATPES, relaxation in each (40 atoms): 54 s on 4 vCPUs (Intel Xeon)", "time_is_shared_with": ["PET-MAD", "PET-OMat", "MACE-MPA-0"]}], "the local density approximation": [{"method": "LDA", "program": "our DFT code", "values": {"volume": 17.3, "a": 7.889, "c": 11.115}, "minus_measured": {"volume": -1.29, "a": -0.189, "c": -0.282}, "volume_above_measured_percent": -7.0, "vCPU_hours": 0.56, "longest_run": "Our DFT code, LDA relaxation (40 atoms, 36 k-points, 7 steps): 49 s on 16 vCPUs (AMD EPYC)"}], "GGAs": [{"method": "AM05", "program": "VASP 6.6.1", "values": {"volume": 17.91, "a": 7.988, "c": 11.228}, "minus_measured": {"volume": -0.68, "a": -0.09, "c": -0.169}, "volume_above_measured_percent": -3.7}, {"method": "BLYP", "program": "our DFT code", "values": {"volume": 20.45, "a": 8.308, "c": 11.85}, "minus_measured": {"volume": 1.86, "a": 0.23, "c": 0.453}, "volume_above_measured_percent": 10.0, "vCPU_hours": 0.92, "longest_run": "Our DFT code, BLYP single point with band energies (40 atoms, 36 k-points, bands at 42 k-points): 59 s on 16 vCPUs (Intel Xeon)"}, {"method": "PBE", "program": "VASP 6.6.1", "values": {"volume": 18.89, "a": 8.127, "c": 11.441}, "minus_measured": {"volume": 0.3, "a": 0.049, "c": 0.044}, "volume_above_measured_percent": 1.6}, {"method": "PBE", "program": "our DFT code", "values": {"volume": 18.84, "a": 8.112, "c": 11.45}, "minus_measured": {"volume": 0.25, "a": 0.034, "c": 0.053}, "volume_above_measured_percent": 1.3, "vCPU_hours": 0.74, "longest_run": "Our DFT code, PBE relaxation (40 atoms, 36 k-points, 6 steps): 93 s on 16 vCPUs (Intel Xeon)"}, {"method": "PBEsol", "program": "our DFT code", "values": {"volume": 17.88, "a": 7.975, "c": 11.246}, "minus_measured": {"volume": -0.71, "a": -0.103, "c": -0.151}, "volume_above_measured_percent": -3.8, "vCPU_hours": 0.46, "longest_run": "Our DFT code, PBEsol single point (40 atoms, 18 k-points, spin-polarised): 47 s on 4 vCPUs (AMD EPYC)"}, {"method": "PBEsol", "program": "VASP 6.6.1", "values": {"volume": 17.89, "a": 7.987, "c": 11.218}, "minus_measured": {"volume": -0.7, "a": -0.091, "c": -0.179}, "volume_above_measured_percent": -3.8}, {"method": "revPBE", "program": "our DFT code", "values": {"volume": 19.34, "a": 8.183, "c": 11.551}, "minus_measured": {"volume": 0.75, "a": 0.105, "c": 0.154}, "volume_above_measured_percent": 4.0, "vCPU_hours": 0.63, "longest_run": "Our DFT code, revPBE relaxation (40 atoms, 36 k-points, 6 steps): 73 s on 16 vCPUs (Intel Xeon)"}, {"method": "RPBE", "program": "our DFT code", "values": {"volume": 19.53, "a": 8.209, "c": 11.592}, "minus_measured": {"volume": 0.94, "a": 0.131, "c": 0.195}, "volume_above_measured_percent": 5.0, "vCPU_hours": 0.45, "longest_run": "Our DFT code, RPBE relaxation (40 atoms, 36 k-points, 6 steps): 52 s on 16 vCPUs (AMD EPYC)"}], "GGAs with dispersion forces": [{"method": "BEEF-vdW", "program": "VASP 6.6.1", "values": {"volume": 19.22, "a": 8.168, "c": 11.525}, "minus_measured": {"volume": 0.63, "a": 0.09, "c": 0.128}, "volume_above_measured_percent": 3.4}, {"method": "optB86b-vdW", "program": "VASP 6.6.1", "values": {"volume": 18.45, "a": 8.066, "c": 11.344}, "minus_measured": {"volume": -0.14, "a": -0.012, "c": -0.053}, "volume_above_measured_percent": -0.8}, {"method": "optB88-vdW", "program": "VASP 6.6.1", "values": {"volume": 18.93, "a": 8.129, "c": 11.46}, "minus_measured": {"volume": 0.34, "a": 0.051, "c": 0.063}, "volume_above_measured_percent": 1.8}, {"method": "PBE+D3", "program": "our DFT code", "values": {"volume": 17.97, "a": 7.99, "c": 11.26}, "minus_measured": {"volume": -0.62, "a": -0.088, "c": -0.137}, "volume_above_measured_percent": -3.3, "vCPU_hours": 0.54, "longest_run": "Our DFT code, PBE+D3 single point with band energies (40 atoms, 36 k-points, bands at 4 k-points): 63 s on 4 vCPUs (Intel Xeon)"}, {"method": "rev-vdW-DF2", "program": "VASP 6.6.1", "values": {"volume": 18.56, "a": 8.082, "c": 11.369}, "minus_measured": {"volume": -0.03, "a": 0.004, "c": -0.028}, "volume_above_measured_percent": -0.2}, {"method": "revPBE+D3", "program": "our DFT code", "values": {"volume": 17.59, "a": 7.934, "c": 11.181}, "minus_measured": {"volume": -1.0, "a": -0.144, "c": -0.216}, "volume_above_measured_percent": -5.4, "vCPU_hours": 0.58, "longest_run": "Our DFT code, revPBE+D3 relaxation (40 atoms, 36 k-points, 6 steps): 48 s on 16 vCPUs (AMD EPYC)"}, {"method": "rVV10", "program": "VASP 6.6.1", "values": {"volume": 19.28, "a": 8.174, "c": 11.543}, "minus_measured": {"volume": 0.69, "a": 0.096, "c": 0.146}, "volume_above_measured_percent": 3.7}, {"method": "vdW-DF-cx", "program": "VASP 6.6.1", "values": {"volume": 18.16, "a": 8.025, "c": 11.278}, "minus_measured": {"volume": -0.43, "a": -0.053, "c": -0.119}, "volume_above_measured_percent": -2.3}, {"method": "vdW-DF2", "program": "VASP 6.6.1", "values": {"volume": 21.33, "a": 8.396, "c": 12.106}, "minus_measured": {"volume": 2.74, "a": 0.318, "c": 0.709}, "volume_above_measured_percent": 14.7}, {"method": "vdW-DF3-opt2", "program": "VASP 6.6.1", "values": {"volume": 18.48, "a": 8.069, "c": 11.352}, "minus_measured": {"volume": -0.11, "a": -0.009, "c": -0.045}, "volume_above_measured_percent": -0.6}], "meta-GGAs": [{"method": "LAK", "program": "VASP 6.6.1", "values": {"volume": 18.96, "a": 8.128, "c": 11.481}, "minus_measured": {"volume": 0.37, "a": 0.05, "c": 0.084}, "volume_above_measured_percent": 2.0}, {"method": "MS2", "program": "VASP 6.6.1", "values": {"volume": 18.05, "a": 8.009, "c": 11.255}, "minus_measured": {"volume": -0.54, "a": -0.069, "c": -0.142}, "volume_above_measured_percent": -2.9}, {"method": "OFR2", "program": "VASP 6.6.1", "values": {"volume": 17.99, "a": 7.997, "c": 11.253}, "minus_measured": {"volume": -0.6, "a": -0.081, "c": -0.144}, "volume_above_measured_percent": -3.2}, {"method": "revTPSS", "program": "VASP 6.6.1", "values": {"volume": 18.04, "a": 8.007, "c": 11.255}, "minus_measured": {"volume": -0.55, "a": -0.071, "c": -0.142}, "volume_above_measured_percent": -3.0}, {"method": "r²SCAN", "program": "our DFT code", "values": {"volume": 18.27, "a": 8.03, "c": 11.336}, "minus_measured": {"volume": -0.32, "a": -0.048, "c": -0.061}, "volume_above_measured_percent": -1.7, "vCPU_hours": 0.4, "H100_GPU_hours": 0.0025, "longest_run": "Our DFT code, r²SCAN single point (40 atoms, 18 k-points, spin-polarised): 97 s on 4 vCPUs (Intel Xeon 6975P-C)"}, {"method": "r²SCAN", "program": "VASP 6.6.1", "values": {"volume": 18.28, "a": 8.037, "c": 11.321}, "minus_measured": {"volume": -0.31, "a": -0.041, "c": -0.076}, "volume_above_measured_percent": -1.7}, {"method": "r²SCAN", "program": "ABINIT 10.8.3", "values": {"volume": 18.29, "a": 8.039, "c": 11.321}, "minus_measured": {"volume": -0.3, "a": -0.039, "c": -0.076}, "volume_above_measured_percent": -1.6}, {"method": "r²SCAN+D3", "program": "our DFT code", "values": {"volume": 17.91, "a": 7.978, "c": 11.257}, "minus_measured": {"volume": -0.68, "a": -0.1, "c": -0.14}, "volume_above_measured_percent": -3.7, "vCPU_hours": 0.61, "longest_run": "Our DFT code, r²SCAN+D3 relaxation (40 atoms, 36 k-points, 5 steps): 54 s on 16 vCPUs (AMD EPYC)"}, {"method": "r²SCAN+D4", "program": "our DFT code", "values": {"volume": 18.03, "a": 7.995, "c": 11.284}, "minus_measured": {"volume": -0.56, "a": -0.083, "c": -0.113}, "volume_above_measured_percent": -3.0, "vCPU_hours": 0.56, "longest_run": "Our DFT code, r²SCAN+D4 relaxation (40 atoms, 36 k-points, 5 steps): 42 s on 16 vCPUs (AMD EPYC)"}, {"method": "r²SCAN+rVV10", "program": "our DFT code", "values": {"volume": 18.05, "a": 7.998, "c": 11.288}, "minus_measured": {"volume": -0.54, "a": -0.08, "c": -0.109}, "volume_above_measured_percent": -2.9, "vCPU_hours": 0.87, "longest_run": "Our DFT code, r²SCAN+rVV10 relaxation (40 atoms, 36 k-points, 5 steps): 86 s on 16 vCPUs (AMD EPYC)"}, {"method": "r²SCAN-L", "program": "VASP 6.6.1", "values": {"volume": 18.44, "a": 8.062, "c": 11.348}, "minus_measured": {"volume": -0.15, "a": -0.016, "c": -0.049}, "volume_above_measured_percent": -0.8}, {"method": "SCAN", "program": "VASP 6.6.1", "values": {"volume": 18.05, "a": 8, "c": 11.282}, "minus_measured": {"volume": -0.54, "a": -0.078, "c": -0.115}, "volume_above_measured_percent": -2.9}], "hybrid functionals": [{"method": "B3LYP", "program": "our DFT code", "values": {"volume": 19.82, "a": 8.24, "c": 11.679}, "minus_measured": {"volume": 1.23, "a": 0.162, "c": 0.282}, "volume_above_measured_percent": 6.6, "vCPU_hours": 6.0, "H100_GPU_hours": 0.00099, "longest_run": "Our DFT code, B3LYP relaxation (40 atoms, 18 k-points, 6 steps): 8.4 min on 32 vCPUs (AMD EPYC)"}, {"method": "HSE06", "program": "our DFT code", "values": {"volume": 18.7, "a": 8.097, "c": 11.409}, "minus_measured": {"volume": 0.11, "a": 0.019, "c": 0.012}, "volume_above_measured_percent": 0.6, "vCPU_hours": 6.1, "H100_GPU_hours": 0.00099, "longest_run": "Our DFT code, HSE06 relaxation (40 atoms, 18 k-points, 4 steps): 8.1 min on 32 vCPUs (Intel Xeon)"}, {"method": "HSE06", "program": "VASP 6.6.1", "values": {"volume": 18.67, "a": 8.094, "c": 11.4}, "minus_measured": {"volume": 0.08, "a": 0.016, "c": 0.003}, "volume_above_measured_percent": 0.4}, {"method": "HSE06+D3", "program": "our DFT code", "values": {"volume": 17.8, "a": 7.966, "c": 11.218}, "minus_measured": {"volume": -0.79, "a": -0.112, "c": -0.179}, "volume_above_measured_percent": -4.3, "vCPU_hours": 13, "longest_run": "Our DFT code, HSE06+D3 relaxation (40 atoms, 18 k-points, 6 steps): 18 min on 32 vCPUs (AMD EPYC)"}, {"method": "HSEsol", "program": "our DFT code", "values": {"volume": 18.06, "a": 8.005, "c": 11.275}, "minus_measured": {"volume": -0.53, "a": -0.073, "c": -0.122}, "volume_above_measured_percent": -2.9, "vCPU_hours": 7.0, "H100_GPU_hours": 0.00099, "longest_run": "Our DFT code, HSEsol relaxation (40 atoms, 18 k-points, 6 steps): 10 min on 32 vCPUs (Intel Xeon)"}, {"method": "PBE0", "program": "our DFT code", "values": {"volume": 18.63, "a": 8.087, "c": 11.397}, "minus_measured": {"volume": 0.04, "a": 0.009, "c": 0.0}, "volume_above_measured_percent": 0.2, "vCPU_hours": 6.3, "H100_GPU_hours": 0.00099, "longest_run": "Our DFT code, PBE0 relaxation (40 atoms, 18 k-points, 4 steps): 9.1 min on 32 vCPUs (Intel Xeon)"}, {"method": "r²SCAN0", "program": "our DFT code", "values": {"volume": 18.36, "a": 8.046, "c": 11.346}, "minus_measured": {"volume": -0.23, "a": -0.032, "c": -0.051}, "volume_above_measured_percent": -1.2, "vCPU_hours": 6.5, "H100_GPU_hours": 0.00099, "longest_run": "Our DFT code, r²SCAN0 relaxation (40 atoms, 18 k-points, 4 steps): 5.9 min on 32 vCPUs (AMD EPYC)"}, {"method": "r²SCANh", "program": "our DFT code", "values": {"volume": 18.3, "a": 8.039, "c": 11.328}, "minus_measured": {"volume": -0.29, "a": -0.039, "c": -0.069}, "volume_above_measured_percent": -1.6, "vCPU_hours": 4.2, "H100_GPU_hours": 0.00099, "longest_run": "Our DFT code, r²SCANh relaxation (40 atoms, 18 k-points, 3 steps): 3.4 min on 32 vCPUs (AMD EPYC)"}]}}